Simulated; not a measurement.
{"formula": "Sb2Te2Se", "space_group": "R-3m", "property": "stiffness", "units": {"bulk modulus": "GPa"}, "notes": ["Crystals usually soften as they warm, so a modulus that is measured at room temperature tends to lie below the true one at 0 K.", "The starting structure is a measured one from the Crystallography Open Database, with 5 atoms in the primitive cell.", "A method without structure_from relaxed the crystal itself. Its time sums all of its runs on this crystal, with any search of magnetic orders. A method with structure_from starts from that ground state, whose runs its time leaves out, and so does one with relaxed_again_from, which then relaxes the crystal by its own method. Runs on elements and free atoms, which many crystals share, are mostly left out too. Machines differ, so like runs' times can differ severalfold. K-points are counted before symmetry."], "notes_on_several_methods": [{"methods": ["PBE0, Hill's mean", "PBE0, Reuss's bound, as under hydrostatic pressure", "r²SCAN0, Hill's mean", "r²SCAN0, Reuss's bound, as under hydrostatic pressure", "r²SCANh, Hill's mean", "r²SCANh, Reuss's bound, as under hydrostatic pressure"], "note": "Those differ slightly, which adds to the error of any difference between the runs, and can by itself fail a check."}], "measured": [{"quantity": "bulk modulus", "value": 44, "conditions": "give or take 2, with its pressure derivative fixed at 4, at room temperature, by x-ray diffraction under pressure", "source": "Zhao et al., Physical Chemistry Chemical Physics, 2017"}], "calculated": {"hybrid functionals": [{"method": "HSE06+D3, Hill's mean", "program": "dft", "structure_from": "HSE06+D3", "calculation": "small strains in HSE06", "notes": ["The DFT code strained the relaxed crystal in HSE06+D3. Its stresses aren't corrected for its coarse k-mesh, since r²SCAN may not hold this insulator's state."], "values": {"bulk modulus": 35.7}, "minus_measured": {"bulk modulus": -8.3}, "vCPU_hours": 0.29, "longest_run": "HSE06+D3 relaxation in a fixed cell for the elastic constants (5 atoms, 64 k-points, 5 steps): 17 s on 16 vCPUs (AMD EPYC)", "time_is_shared_with": ["HSE06+D3, Reuss's bound, as under hydrostatic pressure"]}, {"method": "HSE06+D3, Reuss's bound, as under hydrostatic pressure", "program": "dft", "structure_from": "HSE06+D3", "calculation": "small strains in HSE06", "notes": ["The DFT code strained the relaxed crystal in HSE06+D3. Its stresses aren't corrected for its coarse k-mesh, since r²SCAN may not hold this insulator's state."], "values": {"bulk modulus": 33.5}, "minus_measured": {"bulk modulus": -10.5}, "vCPU_hours": 0.29, "longest_run": "HSE06+D3 relaxation in a fixed cell for the elastic constants (5 atoms, 64 k-points, 5 steps): 17 s on 16 vCPUs (AMD EPYC)", "time_is_shared_with": ["HSE06+D3, Hill's mean"]}, {"method": "HSEsol, Hill's mean", "program": "dft", "structure_from": "HSEsol", "calculation": "small strains in a hybrid", "caution": "Some of these results are doubtful; see the notes after them.", "values": {"bulk modulus": 35.4}, "minus_measured": {"bulk modulus": -8.6}, "vCPU_hours": 5.4, "longest_run": "HSEsol relaxation in a fixed cell for the elastic constants (5 atoms, 64 k-points, 5 steps): 2.8 min on 16 vCPUs (AMD EPYC)", "time_is_shared_with": ["HSEsol, Reuss's bound, as under hydrostatic pressure"], "notes_on_the_results": {"notes": ["The DFT code strained the relaxed crystal in HSEsol. Its stresses aren't corrected for its coarse k-mesh, since r²SCAN's gap is so narrow that a strain may close it."]}}, {"method": "HSEsol, Reuss's bound, as under hydrostatic pressure", "program": "dft", "structure_from": "HSEsol", "calculation": "small strains in a hybrid", "caution": "Some of these results are doubtful; see the notes after them.", "values": {"bulk modulus": 32.9}, "minus_measured": {"bulk modulus": -11.1}, "vCPU_hours": 5.4, "longest_run": "HSEsol relaxation in a fixed cell for the elastic constants (5 atoms, 64 k-points, 5 steps): 2.8 min on 16 vCPUs (AMD EPYC)", "time_is_shared_with": ["HSEsol, Hill's mean"], "notes_on_the_results": {"notes": ["The DFT code strained the relaxed crystal in HSEsol. Its stresses aren't corrected for its coarse k-mesh, since r²SCAN's gap is so narrow that a strain may close it."]}}, {"method": "PBE0, Hill's mean", "program": "dft", "structure_from": "PBE0", "calculation": "small strains in a hybrid", "notes": ["The DFT code strained the relaxed crystal in PBE0. Its stresses are corrected for a coarse k-mesh by runs of r²SCAN."], "values": {"bulk modulus": 19.3}, "minus_measured": {"bulk modulus": -24.7}, "vCPU_hours": 3.6, "longest_run": "r²SCAN relaxation in a fixed cell for the elastic constants (5 atoms, 16×16×16 k-mesh, 5 steps): 2.2 min on 16 vCPUs (AMD EPYC)", "time_is_shared_with": ["PBE0, Reuss's bound, as under hydrostatic pressure"]}, {"method": "PBE0, Reuss's bound, as under hydrostatic pressure", "program": "dft", "structure_from": "PBE0", "calculation": "small strains in a hybrid", "notes": ["The DFT code strained the relaxed crystal in PBE0. Its stresses are corrected for a coarse k-mesh by runs of r²SCAN."], "values": {"bulk modulus": 13.1}, "minus_measured": {"bulk modulus": -30.9}, "vCPU_hours": 3.6, "longest_run": "r²SCAN relaxation in a fixed cell for the elastic constants (5 atoms, 16×16×16 k-mesh, 5 steps): 2.2 min on 16 vCPUs (AMD EPYC)", "time_is_shared_with": ["PBE0, Hill's mean"]}, {"method": "r²SCAN0, Hill's mean", "program": "dft", "structure_from": "r²SCAN0", "calculation": "small strains in a hybrid", "notes": ["The DFT code strained the relaxed crystal in r²SCAN0. Its stresses are corrected for a coarse k-mesh by runs of r²SCAN."], "values": {"bulk modulus": 24.2}, "minus_measured": {"bulk modulus": -19.8}, "vCPU_hours": 3.6, "longest_run": "r²SCAN relaxation in a fixed cell for the elastic constants (5 atoms, 16×16×16 k-mesh, 4 steps): 2.3 min on 16 vCPUs (AMD EPYC)", "time_is_shared_with": ["r²SCAN0, Reuss's bound, as under hydrostatic pressure"]}, {"method": "r²SCAN0, Reuss's bound, as under hydrostatic pressure", "program": "dft", "structure_from": "r²SCAN0", "calculation": "small strains in a hybrid", "notes": ["The DFT code strained the relaxed crystal in r²SCAN0. Its stresses are corrected for a coarse k-mesh by runs of r²SCAN."], "values": {"bulk modulus": 18.9}, "minus_measured": {"bulk modulus": -25.1}, "vCPU_hours": 3.6, "longest_run": "r²SCAN relaxation in a fixed cell for the elastic constants (5 atoms, 16×16×16 k-mesh, 4 steps): 2.3 min on 16 vCPUs (AMD EPYC)", "time_is_shared_with": ["r²SCAN0, Hill's mean"]}, {"method": "r²SCANh, Hill's mean", "program": "dft", "structure_from": "r²SCANh", "calculation": "small strains in a hybrid", "notes": ["The DFT code strained the relaxed crystal in r²SCANh. Its stresses are corrected for a coarse k-mesh by runs of r²SCAN."], "values": {"bulk modulus": 22.5}, "minus_measured": {"bulk modulus": -21.5}, "vCPU_hours": 2.7, "longest_run": "r²SCAN relaxation in a fixed cell for the elastic constants (5 atoms, 16×16×16 k-mesh, 4 steps): 1.7 min on 16 vCPUs (AMD EPYC)", "time_is_shared_with": ["r²SCANh, Reuss's bound, as under hydrostatic pressure"]}, {"method": "r²SCANh, Reuss's bound, as under hydrostatic pressure", "program": "dft", "structure_from": "r²SCANh", "calculation": "small strains in a hybrid", "notes": ["The DFT code strained the relaxed crystal in r²SCANh. Its stresses are corrected for a coarse k-mesh by runs of r²SCAN."], "values": {"bulk modulus": 17.2}, "minus_measured": {"bulk modulus": -26.8}, "vCPU_hours": 2.7, "longest_run": "r²SCAN relaxation in a fixed cell for the elastic constants (5 atoms, 16×16×16 k-mesh, 4 steps): 1.7 min on 16 vCPUs (AMD EPYC)", "time_is_shared_with": ["r²SCANh, Hill's mean"]}]}, "without_a_value": [{"methods": ["small strains in a hybrid, on B3LYP"], "why": "It ran, and gave no value of this that we count. Its report says: Hill's mean would give a bulk modulus of 6.0 GPa and a shear modulus of 4.4 GPa. Those may be far off, and don't count as results, since the strain ε₃ costs too little to tell whether the crystal is mechanically stable."}]}